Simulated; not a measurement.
{"formula": "LuN", "space_group": "Fm-3m", "property": "cell", "units": {"volume": "Å³ per atom", "a": "Å"}, "notes": ["The measured volume is a single paper's, mostly at room temperature, and other papers' can differ from it by 1 or 2%.", "A calculated cell leaves out zero-point and thermal expansion, unless its method names them.", "The starting structure is a measured one from the Crystallography Open Database, with 2 atoms in the primitive cell.", "A method without structure_from relaxed the crystal itself. Its time sums all of its runs on this crystal, with any search of magnetic orders. A method with structure_from starts from that ground state, whose runs its time leaves out, and so does one with relaxed_again_from, which then relaxes the crystal by its own method. Runs on elements and free atoms, which many crystals share, are mostly left out too. Machines differ, so like runs' times can differ severalfold. K-points are counted before symmetry."], "measured": [{"quantity": "volume", "value": 13.53, "conditions": "at an unlisted temperature", "source": "Wyckoff, Crystal Structures, volume 1, 1963; COD 9008670"}, {"quantity": "a", "value": 4.766, "conditions": "at an unlisted temperature", "source": "Wyckoff, Crystal Structures, volume 1, 1963; COD 9008670"}], "calculated": {"the local density approximation": [{"method": "LDA", "program": "our DFT code", "values": {"volume": 12.62, "a": 4.656}, "minus_measured": {"volume": -0.91, "a": -0.11}, "volume_above_measured_percent": -6.8, "vCPU_hours": 0.047, "longest_run": "Our DFT code, LDA relaxation (2 atoms, 20×20×20 k-mesh, 4 steps): 7 s on 4 vCPUs (Intel Xeon)"}], "GGAs": [{"method": "AM05", "program": "VASP 6.6.1", "values": {"volume": 13.07, "a": 4.711}, "minus_measured": {"volume": -0.46, "a": -0.055}, "volume_above_measured_percent": -3.4}, {"method": "BLYP", "program": "our DFT code", "values": {"volume": 13.95, "a": 4.815}, "minus_measured": {"volume": 0.42, "a": 0.049}, "volume_above_measured_percent": 3.1, "vCPU_hours": 0.036, "longest_run": "Our DFT code, BLYP relaxation (2 atoms, 15×15×15 k-mesh, 4 steps): 6 s on 4 vCPUs (Intel Xeon)"}, {"method": "PBE", "program": "VASP 6.6.1", "values": {"volume": 13.59, "a": 4.772}, "minus_measured": {"volume": 0.06, "a": 0.006}, "volume_above_measured_percent": 0.4}, {"method": "PBE", "program": "our DFT code", "values": {"volume": 13.5, "a": 4.762}, "minus_measured": {"volume": -0.03, "a": -0.004}, "volume_above_measured_percent": -0.3, "vCPU_hours": 0.048, "longest_run": "Our DFT code, PBE relaxation (2 atoms, 15×15×15 k-mesh, 5 steps): 7 s on 4 vCPUs (Intel Xeon)"}, {"method": "PBEsol", "program": "our DFT code", "values": {"volume": 12.99, "a": 4.702}, "minus_measured": {"volume": -0.54, "a": -0.064}, "volume_above_measured_percent": -4.0, "vCPU_hours": 0.046, "longest_run": "Our DFT code, PBEsol relaxation (2 atoms, 20×20×20 k-mesh, 4 steps): 6 s on 4 vCPUs (Intel Xeon)"}, {"method": "PBEsol", "program": "VASP 6.6.1", "values": {"volume": 13.07, "a": 4.711}, "minus_measured": {"volume": -0.46, "a": -0.055}, "volume_above_measured_percent": -3.4}, {"method": "revPBE", "program": "our DFT code", "values": {"volume": 13.75, "a": 4.791}, "minus_measured": {"volume": 0.22, "a": 0.025}, "volume_above_measured_percent": 1.6, "vCPU_hours": 0.043, "longest_run": "Our DFT code, revPBE relaxation (2 atoms, 20×20×20 k-mesh, 4 steps): 6 s on 4 vCPUs (Intel Xeon)"}, {"method": "RPBE", "program": "our DFT code", "values": {"volume": 13.84, "a": 4.802}, "minus_measured": {"volume": 0.31, "a": 0.036}, "volume_above_measured_percent": 2.3, "vCPU_hours": 0.053, "longest_run": "Our DFT code, RPBE relaxation (2 atoms, 20×20×20 k-mesh, 4 steps): 8 s on 4 vCPUs (Intel Xeon)"}], "GGAs with dispersion forces": [{"method": "BEEF-vdW", "program": "VASP 6.6.1", "values": {"volume": 13.68, "a": 4.783}, "minus_measured": {"volume": 0.15, "a": 0.017}, "volume_above_measured_percent": 1.1}, {"method": "optB86b-vdW", "program": "VASP 6.6.1", "values": {"volume": 13.25, "a": 4.733}, "minus_measured": {"volume": -0.28, "a": -0.033}, "volume_above_measured_percent": -2.1}, {"method": "optB88-vdW", "program": "VASP 6.6.1", "values": {"volume": 13.42, "a": 4.752}, "minus_measured": {"volume": -0.11, "a": -0.014}, "volume_above_measured_percent": -0.9}, {"method": "PBE+D3", "program": "our DFT code", "values": {"volume": 13.17, "a": 4.723}, "minus_measured": {"volume": -0.36, "a": -0.043}, "volume_above_measured_percent": -2.7, "vCPU_hours": 0.05, "longest_run": "Our DFT code, PBE+D3 relaxation (2 atoms, 20×20×20 k-mesh, 4 steps): 8 s on 4 vCPUs (Intel Xeon)"}, {"method": "rev-vdW-DF2", "program": "VASP 6.6.1", "values": {"volume": 13.28, "a": 4.737}, "minus_measured": {"volume": -0.25, "a": -0.029}, "volume_above_measured_percent": -1.8}, {"method": "revPBE+D3", "program": "our DFT code", "values": {"volume": 13.12, "a": 4.717}, "minus_measured": {"volume": -0.41, "a": -0.049}, "volume_above_measured_percent": -3.0, "vCPU_hours": 0.048, "longest_run": "Our DFT code, revPBE+D3 relaxation (2 atoms, 20×20×20 k-mesh, 4 steps): 8 s on 4 vCPUs (Intel Xeon)"}, {"method": "rVV10", "program": "VASP 6.6.1", "values": {"volume": 13.75, "a": 4.792}, "minus_measured": {"volume": 0.22, "a": 0.026}, "volume_above_measured_percent": 1.6}, {"method": "vdW-DF-cx", "program": "VASP 6.6.1", "values": {"volume": 13.1, "a": 4.715}, "minus_measured": {"volume": -0.43, "a": -0.051}, "volume_above_measured_percent": -3.2}, {"method": "vdW-DF2", "program": "VASP 6.6.1", "values": {"volume": 14.3, "a": 4.855}, "minus_measured": {"volume": 0.77, "a": 0.089}, "volume_above_measured_percent": 5.7}, {"method": "vdW-DF3-opt2", "program": "VASP 6.6.1", "values": {"volume": 13.23, "a": 4.731}, "minus_measured": {"volume": -0.3, "a": -0.035}, "volume_above_measured_percent": -2.2}], "meta-GGAs": [{"method": "LAK", "program": "VASP 6.6.1", "values": {"volume": 13.71, "a": 4.787}, "minus_measured": {"volume": 0.18, "a": 0.021}, "volume_above_measured_percent": 1.3}, {"method": "MS2", "program": "VASP 6.6.1", "values": {"volume": 13.25, "a": 4.733}, "minus_measured": {"volume": -0.28, "a": -0.033}, "volume_above_measured_percent": -2.1}, {"method": "OFR2", "program": "VASP 6.6.1", "values": {"volume": 13.1, "a": 4.715}, "minus_measured": {"volume": -0.43, "a": -0.051}, "volume_above_measured_percent": -3.2}, {"method": "r²SCAN", "program": "our DFT code", "values": {"volume": 13.29, "a": 4.737}, "minus_measured": {"volume": -0.24, "a": -0.029}, "volume_above_measured_percent": -1.8, "vCPU_hours": 0.02, "longest_run": "Our DFT code, r²SCAN relaxation (2 atoms, 9×9×9 k-mesh, 5 steps): 4 s on 4 vCPUs (Intel Xeon)"}, {"method": "r²SCAN", "program": "VASP 6.6.1", "values": {"volume": 13.42, "a": 4.753}, "minus_measured": {"volume": -0.11, "a": -0.013}, "volume_above_measured_percent": -0.8}, {"method": "r²SCAN+D3", "program": "our DFT code", "values": {"volume": 13.15, "a": 4.72}, "minus_measured": {"volume": -0.38, "a": -0.046}, "volume_above_measured_percent": -2.9, "vCPU_hours": 0.038, "longest_run": "Our DFT code, r²SCAN+D3 single point (2 atoms, 11×11×11 k-mesh): 5 s on 4 vCPUs (Intel Xeon)"}, {"method": "r²SCAN+D4", "program": "our DFT code", "values": {"volume": 13.19, "a": 4.725}, "minus_measured": {"volume": -0.34, "a": -0.041}, "volume_above_measured_percent": -2.6, "vCPU_hours": 0.04, "longest_run": "Our DFT code, r²SCAN+D4 relaxation (2 atoms, 9×9×9 k-mesh, 5 steps): 5 s on 4 vCPUs (Intel Xeon)"}, {"method": "r²SCAN+rVV10", "program": "our DFT code", "values": {"volume": 13.16, "a": 4.722}, "minus_measured": {"volume": -0.37, "a": -0.044}, "volume_above_measured_percent": -2.7, "vCPU_hours": 0.038, "longest_run": "Our DFT code, r²SCAN+rVV10 relaxation (2 atoms, 9×9×9 k-mesh, 4 steps): 5 s on 4 vCPUs (Intel Xeon)"}, {"method": "SCAN", "program": "VASP 6.6.1", "values": {"volume": 13.23, "a": 4.73}, "minus_measured": {"volume": -0.3, "a": -0.036}, "volume_above_measured_percent": -2.2}], "hybrid functionals": [{"method": "B3LYP", "program": "our DFT code", "values": {"volume": 13.8, "a": 4.797}, "minus_measured": {"volume": 0.27, "a": 0.031}, "volume_above_measured_percent": 2.0, "vCPU_hours": 0.11, "longest_run": "Our DFT code, B3LYP relaxation (2 atoms, 7×7×7 k-mesh, 5 steps): 8 s on 16 vCPUs (AMD EPYC)"}, {"method": "HSE06", "program": "our DFT code", "values": {"volume": 13.46, "a": 4.758}, "minus_measured": {"volume": -0.07, "a": -0.008}, "volume_above_measured_percent": -0.5, "vCPU_hours": 0.12, "longest_run": "Our DFT code, HSE06 relaxation (2 atoms, 7×7×7 k-mesh, 4 steps): 16 s on 16 vCPUs (AMD EPYC)"}, {"method": "HSE06", "program": "VASP 6.6.1", "values": {"volume": 13.57, "a": 4.771}, "minus_measured": {"volume": 0.04, "a": 0.005}, "volume_above_measured_percent": 0.3}, {"method": "HSE06+D3", "program": "our DFT code", "values": {"volume": 13.05, "a": 4.709}, "minus_measured": {"volume": -0.48, "a": -0.057}, "volume_above_measured_percent": -3.5, "vCPU_hours": 0.094, "longest_run": "Our DFT code, r²SCAN+rVV10 single point (2 atoms, 20×20×20 k-mesh): 6 s on 4 vCPUs (Intel Xeon)"}, {"method": "HSEsol", "program": "our DFT code", "values": {"volume": 13.14, "a": 4.72}, "minus_measured": {"volume": -0.39, "a": -0.046}, "volume_above_measured_percent": -2.9, "vCPU_hours": 0.16, "longest_run": "Our DFT code, HSEsol relaxation (2 atoms, 7×7×7 k-mesh, 4 steps): 20 s on 16 vCPUs (Intel Xeon)"}, {"method": "PBE0", "program": "our DFT code", "values": {"volume": 13.47, "a": 4.758}, "minus_measured": {"volume": -0.06, "a": -0.008}, "volume_above_measured_percent": -0.5, "vCPU_hours": 0.11, "longest_run": "Our DFT code, PBE0 relaxation (2 atoms, 7×7×7 k-mesh, 5 steps): 8 s on 16 vCPUs (AMD EPYC)"}, {"method": "r²SCAN0", "program": "our DFT code", "values": {"volume": 13.36, "a": 4.746}, "minus_measured": {"volume": -0.17, "a": -0.02}, "volume_above_measured_percent": -1.3, "vCPU_hours": 0.092, "longest_run": "Our DFT code, r²SCAN0 relaxation (2 atoms, 7×7×7 k-mesh, 5 steps): 6 s on 16 vCPUs (AMD EPYC)"}, {"method": "r²SCANh", "program": "our DFT code", "values": {"volume": 13.33, "a": 4.742}, "minus_measured": {"volume": -0.2, "a": -0.024}, "volume_above_measured_percent": -1.5, "vCPU_hours": 0.11, "longest_run": "Our DFT code, r²SCANh relaxation (2 atoms, 7×7×7 k-mesh, 5 steps): 8 s on 16 vCPUs (Intel Xeon)"}]}, "without_a_value": [{"methods": ["r²SCAN in ABINIT"]}, {"methods": ["revTPSS in VASP"], "why": "Our set-up doesn't run it."}, {"methods": ["r²SCAN-L in VASP"], "why": "Our set-up doesn't run it."}]}